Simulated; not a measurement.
{"formula": "CsYHgSe3", "space_group": "Cmcm", "property": "cell", "units": {"volume": "Å³ per atom", "a": "Å", "b": "Å", "c": "Å"}, "notes": ["The measured volume is a single paper's, mostly at room temperature, and other papers' can differ from it by 1 or 2%.", "A calculated cell leaves out zero-point and thermal expansion, unless its method names them.", "The starting structure is a measured one from the Crystallography Open Database, with 12 atoms in the primitive cell.", "A method without structure_from relaxed the crystal itself. Its time sums all of its runs on this crystal, with any search of magnetic orders. A method with structure_from starts from that ground state, whose runs its time leaves out, and so does one with relaxed_again_from, which then relaxes the crystal by its own method. Runs on elements and free atoms, which many crystals share, are mostly left out too. Machines differ, so like runs' times can differ severalfold. K-points are counted before symmetry."], "measured": [{"quantity": "volume", "value": 30.65, "conditions": "at 153 K", "source": "Mitchell et al., Inorganic Chemistry, 2003; COD 4313795"}, {"quantity": "a", "value": 4.223, "conditions": "at 153 K", "source": "Mitchell et al., Inorganic Chemistry, 2003; COD 4313795"}, {"quantity": "b", "value": 15.839, "conditions": "at 153 K", "source": "Mitchell et al., Inorganic Chemistry, 2003; COD 4313795"}, {"quantity": "c", "value": 10.997, "conditions": "at 153 K", "source": "Mitchell et al., Inorganic Chemistry, 2003; COD 4313795"}], "calculated": {"the local density approximation": [{"method": "LDA", "program": "our DFT code", "values": {"volume": 28.95, "a": 4.158, "b": 15.481, "c": 10.794}, "minus_measured": {"volume": -1.7, "a": -0.065, "b": -0.358, "c": -0.203}, "volume_above_measured_percent": -5.5, "vCPU_hours": 0.064, "longest_run": "Our DFT code, LDA relaxation (12 atoms, 48 k-points, 6 steps): 15 s on 4 vCPUs (AMD EPYC)"}], "GGAs": [{"method": "BLYP", "program": "our DFT code", "values": {"volume": 35.49, "a": 4.414, "b": 16.862, "c": 11.443}, "minus_measured": {"volume": 4.84, "a": 0.191, "b": 1.023, "c": 0.446}, "volume_above_measured_percent": 15.8, "vCPU_hours": 0.099, "longest_run": "Our DFT code, BLYP relaxation (12 atoms, 24 k-points, 8 steps): 18 s on 4 vCPUs (AMD EPYC)"}, {"method": "PBE", "program": "VASP 6.6.1", "values": {"volume": 32.78, "a": 4.302, "b": 16.385, "c": 11.161}, "minus_measured": {"volume": 2.13, "a": 0.079, "b": 0.546, "c": 0.164}, "volume_above_measured_percent": 7.0}, {"method": "PBE", "program": "our DFT code", "values": {"volume": 32.76, "a": 4.301, "b": 16.374, "c": 11.164}, "minus_measured": {"volume": 2.11, "a": 0.078, "b": 0.535, "c": 0.167}, "volume_above_measured_percent": 6.9, "vCPU_hours": 0.062, "longest_run": "Our DFT code, PBE single point with band energies (12 atoms, 24 k-points, bands at 49 k-points): 15 s on 4 vCPUs (AMD EPYC)"}, {"method": "PBEsol", "program": "our DFT code", "values": {"volume": 30.43, "a": 4.21, "b": 15.871, "c": 10.93}, "minus_measured": {"volume": -0.22, "a": -0.013, "b": 0.032, "c": -0.067}, "volume_above_measured_percent": -0.7, "vCPU_hours": 0.066, "longest_run": "Our DFT code, PBEsol single point with band energies (12 atoms, 48 k-points, bands at 49 k-points): 15 s on 4 vCPUs (AMD EPYC)"}, {"method": "PBEsol", "program": "VASP 6.6.1", "values": {"volume": 30.45, "a": 4.213, "b": 15.872, "c": 10.931}, "minus_measured": {"volume": -0.2, "a": -0.01, "b": 0.033, "c": -0.066}, "volume_above_measured_percent": -0.6}, {"method": "revPBE", "program": "our DFT code", "values": {"volume": 34.52, "a": 4.354, "b": 16.836, "c": 11.302}, "minus_measured": {"volume": 3.87, "a": 0.131, "b": 0.997, "c": 0.305}, "volume_above_measured_percent": 12.6, "vCPU_hours": 0.07, "longest_run": "Our DFT code, revPBE relaxation (12 atoms, 24 k-points, 8 steps): 18 s on 4 vCPUs (AMD EPYC)"}, {"method": "RPBE", "program": "our DFT code", "values": {"volume": 35.05, "a": 4.374, "b": 16.948, "c": 11.349}, "minus_measured": {"volume": 4.4, "a": 0.151, "b": 1.109, "c": 0.352}, "volume_above_measured_percent": 14.4, "vCPU_hours": 0.1, "longest_run": "Our DFT code, RPBE relaxation (12 atoms, 24 k-points, 8 steps): 17 s on 4 vCPUs (AMD EPYC)"}], "GGAs with dispersion forces": [{"method": "BEEF-vdW", "program": "VASP 6.6.1", "values": {"volume": 33.49, "a": 4.335, "b": 16.47, "c": 11.257}, "minus_measured": {"volume": 2.84, "a": 0.112, "b": 0.631, "c": 0.26}, "volume_above_measured_percent": 9.3}, {"method": "optB86b-vdW", "program": "VASP 6.6.1", "values": {"volume": 30.77, "a": 4.237, "b": 15.823, "c": 11.017}, "minus_measured": {"volume": 0.12, "a": 0.014, "b": -0.016, "c": 0.02}, "volume_above_measured_percent": 0.4}, {"method": "PBE+D3", "program": "our DFT code", "values": {"volume": 30.76, "a": 4.222, "b": 15.906, "c": 10.991}, "minus_measured": {"volume": 0.11, "a": -0.001, "b": 0.067, "c": -0.006}, "volume_above_measured_percent": 0.3, "vCPU_hours": 0.067, "longest_run": "Our DFT code, PBE+D3 relaxation (12 atoms, 24 k-points, 7 steps): 14 s on 4 vCPUs (AMD EPYC)"}, {"method": "rev-vdW-DF2", "program": "VASP 6.6.1", "values": {"volume": 30.87, "a": 4.244, "b": 15.829, "c": 11.028}, "minus_measured": {"volume": 0.22, "a": 0.021, "b": -0.01, "c": 0.031}, "volume_above_measured_percent": 0.7}, {"method": "revPBE+D3", "program": "our DFT code", "values": {"volume": 30.65, "a": 4.199, "b": 15.973, "c": 10.966}, "minus_measured": {"volume": 0.0, "a": -0.024, "b": 0.134, "c": -0.031}, "volume_above_measured_percent": 0.0, "vCPU_hours": 0.068, "longest_run": "Our DFT code, revPBE+D3 single point with band energies (12 atoms, 48 k-points, bands at 49 k-points): 15 s on 4 vCPUs (AMD EPYC)"}, {"method": "rVV10", "program": "VASP 6.6.1", "values": {"volume": 31.85, "a": 4.304, "b": 15.874, "c": 11.187}, "minus_measured": {"volume": 1.2, "a": 0.081, "b": 0.035, "c": 0.19}, "volume_above_measured_percent": 3.9}, {"method": "vdW-DF-cx", "program": "VASP 6.6.1", "values": {"volume": 30.45, "a": 4.216, "b": 15.814, "c": 10.961}, "minus_measured": {"volume": -0.2, "a": -0.007, "b": -0.025, "c": -0.036}, "volume_above_measured_percent": -0.7}, {"method": "vdW-DF2", "program": "VASP 6.6.1", "values": {"volume": 34.69, "a": 4.423, "b": 16.4, "c": 11.477}, "minus_measured": {"volume": 4.04, "a": 0.2, "b": 0.561, "c": 0.48}, "volume_above_measured_percent": 13.2}, {"method": "vdW-DF3-opt2", "program": "VASP 6.6.1", "values": {"volume": 30.63, "a": 4.238, "b": 15.749, "c": 11.012}, "minus_measured": {"volume": -0.02, "a": 0.015, "b": -0.09, "c": 0.015}, "volume_above_measured_percent": -0.1}], "meta-GGAs": [{"method": "LAK", "program": "VASP 6.6.1", "values": {"volume": 33.12, "a": 4.35, "b": 16.193, "c": 11.286}, "minus_measured": {"volume": 2.47, "a": 0.127, "b": 0.354, "c": 0.289}, "volume_above_measured_percent": 8.1}, {"method": "MS2", "program": "VASP 6.6.1", "values": {"volume": 31.56, "a": 4.252, "b": 16.144, "c": 11.036}, "minus_measured": {"volume": 0.91, "a": 0.029, "b": 0.305, "c": 0.039}, "volume_above_measured_percent": 3.0}, {"method": "revTPSS", "program": "VASP 6.6.1", "values": {"volume": 31.62, "a": 4.252, "b": 16.203, "c": 11.015}, "minus_measured": {"volume": 0.97, "a": 0.029, "b": 0.364, "c": 0.018}, "volume_above_measured_percent": 3.2}, {"method": "r²SCAN", "program": "our DFT code", "values": {"volume": 31.94, "a": 4.272, "b": 16.135, "c": 11.122}, "minus_measured": {"volume": 1.29, "a": 0.049, "b": 0.296, "c": 0.125}, "volume_above_measured_percent": 4.2, "vCPU_hours": 0.11, "longest_run": "Our DFT code, r²SCAN single point (12 atoms, 120 k-points): 14 s on 4 vCPUs (AMD EPYC)"}, {"method": "r²SCAN", "program": "VASP 6.6.1", "values": {"volume": 31.91, "a": 4.272, "b": 16.128, "c": 11.118}, "minus_measured": {"volume": 1.26, "a": 0.049, "b": 0.289, "c": 0.121}, "volume_above_measured_percent": 4.1}, {"method": "r²SCAN", "program": "ABINIT 10.8.3", "values": {"volume": 32.0, "a": 4.271, "b": 16.156, "c": 11.129}, "minus_measured": {"volume": 1.35, "a": 0.048, "b": 0.317, "c": 0.132}, "volume_above_measured_percent": 4.4}, {"method": "r²SCAN+D3", "program": "our DFT code", "values": {"volume": 31.02, "a": 4.239, "b": 15.89, "c": 11.051}, "minus_measured": {"volume": 0.37, "a": 0.016, "b": 0.051, "c": 0.054}, "volume_above_measured_percent": 1.2, "vCPU_hours": 0.088, "longest_run": "Our DFT code, r²SCAN+D3 single point (12 atoms, 24 k-points, spin-polarised): 16 s on 4 vCPUs (AMD EPYC)"}, {"method": "r²SCAN+D4", "program": "our DFT code", "values": {"volume": 31.37, "a": 4.252, "b": 15.985, "c": 11.077}, "minus_measured": {"volume": 0.72, "a": 0.029, "b": 0.146, "c": 0.08}, "volume_above_measured_percent": 2.4, "vCPU_hours": 0.15, "longest_run": "Our DFT code, r²SCAN+D4 single point with band energies (12 atoms, 24 k-points, bands at 49 k-points): 19 s on 16 vCPUs (Intel Xeon)"}, {"method": "r²SCAN+rVV10", "program": "our DFT code", "values": {"volume": 30.87, "a": 4.237, "b": 15.836, "c": 11.044}, "minus_measured": {"volume": 0.22, "a": 0.014, "b": -0.003, "c": 0.047}, "volume_above_measured_percent": 0.7, "vCPU_hours": 0.12, "longest_run": "Our DFT code, r²SCAN+rVV10 relaxation (12 atoms, 24 k-points, 6 steps): 15 s on 4 vCPUs (AMD EPYC)"}, {"method": "SCAN", "program": "VASP 6.6.1", "values": {"volume": 31.52, "a": 4.251, "b": 16.078, "c": 11.069}, "minus_measured": {"volume": 0.87, "a": 0.028, "b": 0.239, "c": 0.072}, "volume_above_measured_percent": 2.9}], "hybrid functionals": [{"method": "B3LYP", "program": "our DFT code", "values": {"volume": 34.36, "a": 4.371, "b": 16.638, "c": 11.34}, "minus_measured": {"volume": 3.71, "a": 0.148, "b": 0.799, "c": 0.343}, "volume_above_measured_percent": 12.1, "vCPU_hours": 0.53, "longest_run": "Our DFT code, B3LYP relaxation (12 atoms, 20 k-points, 7 steps): 72 s on 16 vCPUs (AMD EPYC)"}, {"method": "HSE06", "program": "our DFT code", "values": {"volume": 32.22, "a": 4.274, "b": 16.272, "c": 11.121}, "minus_measured": {"volume": 1.57, "a": 0.051, "b": 0.433, "c": 0.124}, "volume_above_measured_percent": 5.1, "vCPU_hours": 0.71, "longest_run": "Our DFT code, HSE06 relaxation (12 atoms, 20 k-points, 5 steps): 1.8 min on 16 vCPUs (AMD EPYC)"}, {"method": "HSE06", "program": "VASP 6.6.1", "values": {"volume": 32.19, "a": 4.275, "b": 16.275, "c": 11.101}, "minus_measured": {"volume": 1.54, "a": 0.052, "b": 0.436, "c": 0.104}, "volume_above_measured_percent": 5.0}, {"method": "HSE06+D3", "program": "our DFT code", "values": {"volume": 29.55, "a": 4.179, "b": 15.566, "c": 10.902}, "minus_measured": {"volume": -1.1, "a": -0.044, "b": -0.273, "c": -0.095}, "volume_above_measured_percent": -3.6, "vCPU_hours": 0.48, "longest_run": "Our DFT code, HSE06+D3 relaxation (12 atoms, 20 k-points, 6 steps): 61 s on 16 vCPUs (AMD EPYC)"}, {"method": "HSEsol", "program": "our DFT code", "values": {"volume": 30.6, "a": 4.217, "b": 15.895, "c": 10.959}, "minus_measured": {"volume": -0.05, "a": -0.006, "b": 0.056, "c": -0.038}, "volume_above_measured_percent": -0.1, "vCPU_hours": 1.9, "longest_run": "Our DFT code, HSEsol relaxation (12 atoms, 20 k-points, 6 steps): 4.9 min on 16 vCPUs (AMD EPYC)"}, {"method": "PBE0", "program": "our DFT code", "values": {"volume": 32.15, "a": 4.271, "b": 16.251, "c": 11.118}, "minus_measured": {"volume": 1.5, "a": 0.048, "b": 0.412, "c": 0.121}, "volume_above_measured_percent": 4.9, "vCPU_hours": 0.49, "longest_run": "Our DFT code, PBE0 relaxation (12 atoms, 20 k-points, 5 steps): 56 s on 16 vCPUs (AMD EPYC)"}, {"method": "r²SCAN0", "program": "our DFT code", "values": {"volume": 31.73, "a": 4.263, "b": 16.101, "c": 11.096}, "minus_measured": {"volume": 1.08, "a": 0.04, "b": 0.262, "c": 0.099}, "volume_above_measured_percent": 3.5, "vCPU_hours": 0.69, "longest_run": "Our DFT code, r²SCAN0 single point (12 atoms, 24 k-points): 82 s on 16 vCPUs (Intel Xeon)"}, {"method": "r²SCANh", "program": "our DFT code", "values": {"volume": 31.85, "a": 4.268, "b": 16.116, "c": 11.112}, "minus_measured": {"volume": 1.2, "a": 0.045, "b": 0.277, "c": 0.115}, "volume_above_measured_percent": 3.9, "vCPU_hours": 0.4, "longest_run": "Our DFT code, r²SCANh relaxation (12 atoms, 20 k-points, 4 steps): 41 s on 16 vCPUs (AMD EPYC)"}]}, "without_a_value": [{"methods": ["AM05 in VASP"], "why": "Our set-up doesn't run it."}, {"methods": ["optB88-vdW in VASP"], "why": "Our set-up doesn't run it."}, {"methods": ["r²SCAN-L in VASP"], "why": "Our set-up doesn't run it."}, {"methods": ["OFR2 in VASP"], "why": "Our set-up doesn't run it."}]}